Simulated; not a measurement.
{"formula": "Ni2SiO4", "space_group": "Fd-3m", "property": "cell", "units": {"volume": "Å³ per atom", "a": "Å"}, "notes": ["The measured volume is a single paper's, mostly at room temperature, and other papers' can differ from it by 1 or 2%.", "A calculated cell leaves out zero-point and thermal expansion, unless its method names them.", "The starting structure is a measured one from the Crystallography Open Database, with 14 atoms in the primitive cell.", "The ground states with a U are in r²SCAN+U (U = 2.4 eV on Ni) and PBE+U (U = 6.2 eV on Ni).", "Each ground state has the lowest of a few collinear magnetic orders, which needn't be the real crystal's.", "A method without structure_from relaxed the crystal itself. Its time sums all of its runs on this crystal, with any search of magnetic orders. A method with structure_from starts from that ground state, whose runs its time leaves out, and so does one with relaxed_again_from, which then relaxes the crystal by its own method. Runs on elements and free atoms, which many crystals share, are mostly left out too. Machines differ, so like runs' times can differ severalfold. K-points are counted before symmetry."], "measured": [{"quantity": "volume", "value": 9.3, "conditions": "at 293 K", "source": "Yamanaka, Physics and Chemistry of Minerals, 1986; COD 9005817"}, {"quantity": "a", "value": 8.045, "conditions": "at 293 K", "source": "Yamanaka, Physics and Chemistry of Minerals, 1986; COD 9005817"}], "calculated": {"the local density approximation": [{"method": "LDA", "program": "our DFT code", "values": {"volume": 8.88, "a": 7.923}, "minus_measured": {"volume": -0.42, "a": -0.122}, "volume_above_measured_percent": -4.5, "magnetic_order": "antiferromagnetic", "vCPU_hours": 0.75, "longest_run": "Our DFT code, LDA single point with band energies (28 atoms, 216 k-points, bands at 79 k-points, spin-polarised): 81 s on 16 vCPUs (Intel Xeon)"}], "GGAs": [{"method": "AM05", "program": "VASP 6.6.1", "values": {"volume": 9.22, "a": 8.022}, "minus_measured": {"volume": -0.08, "a": -0.023}, "volume_above_measured_percent": -0.9, "magnetic_order": "antiferromagnetic"}, {"method": "BLYP", "program": "our DFT code", "values": {"volume": 9.86, "a": 8.205}, "minus_measured": {"volume": 0.56, "a": 0.16}, "volume_above_measured_percent": 6.1, "magnetic_order": "antiferromagnetic", "vCPU_hours": 0.79, "longest_run": "Our DFT code, BLYP single point with band energies (28 atoms, 216 k-points, bands at 28 k-points, spin-polarised): 79 s on 16 vCPUs (Intel Xeon)"}, {"method": "PBE", "program": "our DFT code", "values": {"volume": 9.56, "a": 8.121}, "minus_measured": {"volume": 0.26, "a": 0.076}, "volume_above_measured_percent": 2.9, "magnetic_order": "antiferromagnetic", "vCPU_hours": 0.52, "longest_run": "Our DFT code, PBE single point with band energies (28 atoms, 216 k-points, bands at 28 k-points, spin-polarised): 43 s on 16 vCPUs (Intel Xeon)"}, {"method": "PBEsol", "program": "our DFT code", "values": {"volume": 9.19, "a": 8.015}, "minus_measured": {"volume": -0.11, "a": -0.03}, "volume_above_measured_percent": -1.1, "magnetic_order": "antiferromagnetic", "vCPU_hours": 0.5, "longest_run": "Our DFT code, PBEsol relaxation (28 atoms, 216 k-points, spin-polarised, 7 steps): 38 s on 16 vCPUs (AMD EPYC)"}, {"method": "revPBE", "program": "our DFT code", "values": {"volume": 9.77, "a": 8.179}, "minus_measured": {"volume": 0.47, "a": 0.134}, "volume_above_measured_percent": 5.1, "magnetic_order": "antiferromagnetic", "vCPU_hours": 0.45, "longest_run": "Our DFT code, revPBE relaxation (28 atoms, 216 k-points, spin-polarised, 5 steps): 30 s on 16 vCPUs (AMD EPYC)"}, {"method": "RPBE", "program": "our DFT code", "values": {"volume": 9.85, "a": 8.201}, "minus_measured": {"volume": 0.55, "a": 0.156}, "volume_above_measured_percent": 5.9, "magnetic_order": "antiferromagnetic", "vCPU_hours": 0.45, "longest_run": "Our DFT code, RPBE single point with band energies (28 atoms, 216 k-points, bands at 65 k-points, spin-polarised): 31 s on 16 vCPUs (AMD EPYC)"}, {"method": "PBEsol, at 300 K with vibrations, on the crystal relaxed again in that", "program": "Our DFT code; the learned potential PET-OMat", "relaxed_again_from": "r²SCAN+U", "calculation": "quasi-harmonic phonons", "magnetic_order_of_its_ground_state": "antiferromagnetic", "notes": ["Learned potentials only chose its wavevectors and screened its stability."], "values": {"volume": 9.29}, "details": {"volume": "and 9.19 without them"}, "minus_measured": {"volume": -0.01}, "vCPU_hours": 2.3, "longest_run": "Our DFT code, PBEsol single point (28 atoms, 96 k-points, spin-polarised): 77 s on 16 vCPUs (Intel Xeon)"}], "GGAs with dispersion forces": [{"method": "BEEF-vdW", "program": "VASP 6.6.1", "values": {"volume": 9.71, "a": 8.161}, "minus_measured": {"volume": 0.41, "a": 0.116}, "volume_above_measured_percent": 4.4, "magnetic_order": "antiferromagnetic"}, {"method": "optB86b-vdW", "program": "VASP 6.6.1", "values": {"volume": 9.39, "a": 8.071}, "minus_measured": {"volume": 0.09, "a": 0.026}, "volume_above_measured_percent": 1.0, "magnetic_order": "antiferromagnetic"}, {"method": "optB88-vdW", "program": "VASP 6.6.1", "values": {"volume": 9.49, "a": 8.1}, "minus_measured": {"volume": 0.19, "a": 0.055}, "volume_above_measured_percent": 2.1, "magnetic_order": "antiferromagnetic"}, {"method": "PBE+D3", "program": "our DFT code", "caution": "Some of these results are doubtful; see the notes after them.", "values": {"volume": 9.41, "a": 8.077}, "minus_measured": {"volume": 0.11, "a": 0.032}, "volume_above_measured_percent": 1.2, "magnetic_order": "antiferromagnetic", "vCPU_hours": 0.47, "longest_run": "Our DFT code, PBE+D3 single point with band energies (28 atoms, 216 k-points, bands at 65 k-points, spin-polarised): 33 s on 16 vCPUs (AMD EPYC)", "notes_on_the_results": {"notes": ["D3's coefficients change steeply with this crystal's size, which may have given it a false cell, energy, modulus or magnetic order."]}}, {"method": "rev-vdW-DF2", "program": "VASP 6.6.1", "values": {"volume": 9.42, "a": 8.079}, "minus_measured": {"volume": 0.12, "a": 0.034}, "volume_above_measured_percent": 1.3, "magnetic_order": "antiferromagnetic"}, {"method": "revPBE+D3", "program": "our DFT code", "caution": "Some of these results are doubtful; see the notes after them.", "values": {"volume": 9.45, "a": 8.088}, "minus_measured": {"volume": 0.15, "a": 0.043}, "volume_above_measured_percent": 1.6, "magnetic_order": "antiferromagnetic", "vCPU_hours": 0.52, "longest_run": "Our DFT code, revPBE+D3 single point with band energies (28 atoms, 216 k-points, bands at 65 k-points, spin-polarised): 56 s on 16 vCPUs (Intel Xeon)", "notes_on_the_results": {"notes": ["D3's coefficients change steeply with this crystal's size, which may have given it a false cell, energy, modulus or magnetic order."]}}, {"method": "rVV10", "program": "VASP 6.6.1", "values": {"volume": 9.69, "a": 8.157}, "minus_measured": {"volume": 0.39, "a": 0.112}, "volume_above_measured_percent": 4.2, "magnetic_order": "antiferromagnetic"}, {"method": "vdW-DF-cx", "program": "VASP 6.6.1", "values": {"volume": 9.29, "a": 8.044}, "minus_measured": {"volume": -0.01, "a": -0.001}, "volume_above_measured_percent": 0.0, "magnetic_order": "antiferromagnetic"}, {"method": "vdW-DF2", "program": "VASP 6.6.1", "values": {"volume": 10.1, "a": 8.269}, "minus_measured": {"volume": 0.8, "a": 0.224}, "volume_above_measured_percent": 8.6, "magnetic_order": "antiferromagnetic"}, {"method": "vdW-DF3-opt2", "program": "VASP 6.6.1", "values": {"volume": 9.37, "a": 8.066}, "minus_measured": {"volume": 0.07, "a": 0.021}, "volume_above_measured_percent": 0.8, "magnetic_order": "antiferromagnetic"}], "meta-GGAs": [{"method": "LAK", "program": "VASP 6.6.1", "values": {"volume": 9.53, "a": 8.111}, "minus_measured": {"volume": 0.23, "a": 0.066}, "volume_above_measured_percent": 2.5, "magnetic_order": "ferromagnetic, undecided"}, {"method": "MS2", "program": "VASP 6.6.1", "values": {"volume": 9.26, "a": 8.034}, "minus_measured": {"volume": -0.04, "a": -0.011}, "volume_above_measured_percent": -0.4, "magnetic_order": "antiferromagnetic"}, {"method": "r²SCAN", "program": "our DFT code", "values": {"volume": 9.28, "a": 8.04}, "minus_measured": {"volume": -0.02, "a": -0.005}, "volume_above_measured_percent": -0.2, "magnetic_order": "antiferromagnetic", "vCPU_hours": 0.5, "longest_run": "Our DFT code, r²SCAN single point (28 atoms, 216 k-points, spin-polarised): 96 s on 4 vCPUs (Intel Xeon Platinum 8488C)"}, {"method": "r²SCAN", "program": "VASP 6.6.1", "values": {"volume": 9.29, "a": 8.042}, "minus_measured": {"volume": -0.01, "a": -0.003}, "volume_above_measured_percent": -0.1, "magnetic_order": "antiferromagnetic"}, {"method": "r²SCAN+D3", "program": "our DFT code", "values": {"volume": 9.22, "a": 8.022}, "minus_measured": {"volume": -0.08, "a": -0.023}, "volume_above_measured_percent": -0.8, "magnetic_order": "antiferromagnetic", "vCPU_hours": 0.47, "longest_run": "Our DFT code, r²SCAN+D3 single point (28 atoms, 216 k-points, spin-polarised): 31 s on 16 vCPUs (Intel Xeon)"}, {"method": "r²SCAN+D4", "program": "our DFT code", "values": {"volume": 9.23, "a": 8.026}, "minus_measured": {"volume": -0.07, "a": -0.019}, "volume_above_measured_percent": -0.7, "magnetic_order": "antiferromagnetic", "vCPU_hours": 0.48, "longest_run": "Our DFT code, r²SCAN+D4 single point (28 atoms, 216 k-points, spin-polarised): 30 s on 16 vCPUs (Intel Xeon)"}, {"method": "r²SCAN+rVV10", "program": "our DFT code", "values": {"volume": 9.21, "a": 8.02}, "minus_measured": {"volume": -0.09, "a": -0.025}, "volume_above_measured_percent": -0.9, "magnetic_order": "antiferromagnetic", "vCPU_hours": 0.5, "longest_run": "Our DFT code, r²SCAN+rVV10 single point with band energies (28 atoms, 216 k-points, bands at 43 k-points, spin-polarised): 37 s on 16 vCPUs (AMD EPYC)"}], "functionals with a Hubbard U": [{"method": "PBE+U", "program": "our DFT code", "values": {"volume": 9.72, "a": 8.164}, "minus_measured": {"volume": 0.42, "a": 0.119}, "volume_above_measured_percent": 4.5, "magnetic_order": "antiferromagnetic", "vCPU_hours": 0.82, "longest_run": "Our DFT code, PBE+U single point with band energies (28 atoms, 216 k-points, bands at 64 k-points, spin-polarised): 2.0 min on 16 vCPUs (Intel Xeon)"}, {"method": "r²SCAN+U", "program": "our DFT code", "values": {"volume": 9.34, "a": 8.057}, "minus_measured": {"volume": 0.04, "a": 0.012}, "volume_above_measured_percent": 0.5, "magnetic_order": "antiferromagnetic", "vCPU_hours": 0.48, "longest_run": "Our DFT code, r²SCAN+U single point (28 atoms, 216 k-points, spin-polarised): 70 s on 4 vCPUs (Intel Xeon 6975P-C)"}, {"method": "r²SCAN+U, at 300 K with vibrations", "program": "Our DFT code; the learned potential PET-OMat", "structure_from": "r²SCAN+U", "calculation": "quasi-harmonic phonons", "magnetic_order_of_its_ground_state": "antiferromagnetic", "notes": ["Learned potentials only chose its wavevectors and screened its stability."], "values": {"volume": 9.44}, "details": {"volume": "and 9.34 without them"}, "minus_measured": {"volume": 0.14}, "vCPU_hours": 2.4, "longest_run": "Our DFT code, r²SCAN+U single point (28 atoms, 96 k-points, spin-polarised): 33 s on 16 vCPUs (Intel Xeon)"}], "hybrid functionals": [{"method": "B3LYP", "program": "our DFT code", "values": {"volume": 9.54, "a": 8.114}, "minus_measured": {"volume": 0.24, "a": 0.069}, "volume_above_measured_percent": 2.6, "magnetic_order": "antiferromagnetic", "vCPU_hours": 3.5, "longest_run": "Our DFT code, B3LYP single point (28 atoms, 32 k-points, spin-polarised): 2.5 min on 16 vCPUs (AMD EPYC)"}, {"method": "HSE06", "program": "our DFT code", "values": {"volume": 9.3, "a": 8.046}, "minus_measured": {"volume": 0.0, "a": 0.001}, "volume_above_measured_percent": 0.0, "magnetic_order": "antiferromagnetic", "vCPU_hours": 2.6, "longest_run": "Our DFT code, HSE06 single point (28 atoms, 32 k-points, spin-polarised): 2.4 min on 16 vCPUs (AMD EPYC)"}, {"method": "HSE06+D3", "program": "our DFT code", "caution": "Some of these results are doubtful; see the notes after them.", "values": {"volume": 9.17, "a": 8.007}, "minus_measured": {"volume": -0.13, "a": -0.038}, "volume_above_measured_percent": -1.4, "magnetic_order": "antiferromagnetic", "vCPU_hours": 3.2, "longest_run": "Our DFT code, HSE06+D3 single point (28 atoms, 32 k-points, spin-polarised): 3.0 min on 16 vCPUs (Intel Xeon)", "notes_on_the_results": {"notes": ["D3's coefficients change steeply with this crystal's size, which may have given it a false cell, energy, modulus or magnetic order."]}}, {"method": "HSEsol", "program": "our DFT code", "values": {"volume": 9.06, "a": 7.974}, "minus_measured": {"volume": -0.24, "a": -0.071}, "volume_above_measured_percent": -2.6, "magnetic_order": "antiferromagnetic", "vCPU_hours": 7.4, "longest_run": "Our DFT code, HSEsol relaxation (28 atoms, 32 k-points, spin-polarised, 5 steps): 11 min on 16 vCPUs (Intel Xeon)"}, {"method": "PBE0", "program": "our DFT code", "values": {"volume": 9.29, "a": 8.043}, "minus_measured": {"volume": -0.01, "a": -0.002}, "volume_above_measured_percent": -0.1, "magnetic_order": "antiferromagnetic", "vCPU_hours": 3.9, "longest_run": "Our DFT code, PBE0 single point (28 atoms, 32 k-points, spin-polarised): 5.1 min on 16 vCPUs (Intel Xeon)"}, {"method": "r²SCAN0", "program": "our DFT code", "values": {"volume": 9.16, "a": 8.006}, "minus_measured": {"volume": -0.14, "a": -0.039}, "volume_above_measured_percent": -1.5, "magnetic_order": "antiferromagnetic, undecided", "vCPU_hours": 4.1, "longest_run": "Our DFT code, r²SCAN0 single point (28 atoms, 32 k-points, spin-polarised): 4.2 min on 16 vCPUs (AMD EPYC)"}, {"method": "r²SCANh", "program": "our DFT code", "values": {"volume": 9.23, "a": 8.025}, "minus_measured": {"volume": -0.07, "a": -0.02}, "volume_above_measured_percent": -0.8, "magnetic_order": "antiferromagnetic", "vCPU_hours": 4.6, "longest_run": "Our DFT code, r²SCANh single point (28 atoms, 32 k-points, spin-polarised): 7.3 min on 16 vCPUs (Intel Xeon)"}]}, "without_a_value": [{"methods": ["SCAN in VASP"], "why": "Our set-up doesn't run it."}, {"methods": ["revTPSS in VASP"], "why": "It gave no result. The electrons settled in another state when the bands were calculated."}, {"methods": ["OFR2 in VASP"], "why": "Our set-up doesn't run it."}, {"methods": ["AFQMC on the volume"], "why": "Our set-up doesn't run it: As it's set up here, AFQMC walks closed shells at one k-point, so it takes only an insulator without moments, and this crystal isn't one."}]}